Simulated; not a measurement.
{"formula": "CaMgSi2O6", "space_group": "C2/c", "property": "sound and Debye temperature", "units": {"Debye temperature": "K"}, "notes": ["The starting structure is a measured one from the Crystallography Open Database, with 20 atoms in the primitive cell.", "A method without structure_from relaxed the crystal itself. Its time sums all of its runs on this crystal, with any search of magnetic orders. A method with structure_from starts from that ground state, whose runs its time leaves out, and so does one with relaxed_again_from, which then relaxes the crystal by its own method. Runs on elements and free atoms, which many crystals share, are mostly left out too. Machines differ, so like runs' times can differ severalfold. K-points are counted before symmetry."], "measured": [{"quantity": "Debye temperature", "value": 668, "conditions": "from the elastic constants, on a single crystal", "source": "assessed by Robie, USGS Open-File Report 88-663, 1988"}], "calculated": {"hybrid functionals": [{"method": "B3LYP, from the polycrystal's moduli", "program": "dft", "structure_from": "B3LYP", "calculation": "small strains in a hybrid", "notes": ["The DFT code strained the relaxed crystal in B3LYP. Its stresses are corrected for a coarse k-mesh by runs of r²SCAN."], "values": {"Debye temperature": 671}, "minus_measured": {"Debye temperature": 3}, "vCPU_hours": 6.1, "longest_run": "B3LYP relaxation in a fixed cell for the elastic constants (20 atoms, 12 k-points, 7 steps): 2.8 min on 16 vCPUs (Intel Xeon)"}, {"method": "HSE06+D3, from the polycrystal's moduli", "program": "dft", "structure_from": "HSE06+D3", "calculation": "small strains in HSE06", "notes": ["The DFT code strained the relaxed crystal in HSE06+D3. Its stresses are corrected for a coarse k-mesh by runs of r²SCAN+rVV10."], "values": {"Debye temperature": 715}, "minus_measured": {"Debye temperature": 47}, "vCPU_hours": 4.9, "longest_run": "HSE06+D3 relaxation in a fixed cell for the elastic constants (20 atoms, 12 k-points, 4 steps): 2.1 min on 16 vCPUs (Intel Xeon)"}, {"method": "HSE06, from the polycrystal's moduli", "program": "dft", "structure_from": "HSE06", "calculation": "small strains in HSE06", "notes": ["The DFT code strained the relaxed crystal in HSE06. Its stresses are corrected for a coarse k-mesh by runs of r²SCAN."], "values": {"Debye temperature": 685}, "minus_measured": {"Debye temperature": 17}, "vCPU_hours": 5.3, "longest_run": "HSE06 relaxation in a fixed cell for the elastic constants (20 atoms, 12 k-points, 5 steps): 3.0 min on 16 vCPUs (Intel Xeon)"}, {"method": "HSEsol, from the polycrystal's moduli", "program": "dft", "structure_from": "HSEsol", "calculation": "small strains in a hybrid", "notes": ["The DFT code strained the relaxed crystal in HSEsol. Its stresses are corrected for a coarse k-mesh by runs of r²SCAN."], "values": {"Debye temperature": 698}, "minus_measured": {"Debye temperature": 30}, "vCPU_hours": 6.0, "longest_run": "HSEsol relaxation in a fixed cell for the elastic constants (20 atoms, 12 k-points, 4 steps): 2.3 min on 16 vCPUs (Intel Xeon)"}, {"method": "PBE0, from the polycrystal's moduli", "program": "dft", "structure_from": "PBE0", "calculation": "small strains in a hybrid", "notes": ["The DFT code strained the relaxed crystal in PBE0. Its stresses are corrected for a coarse k-mesh by runs of r²SCAN."], "values": {"Debye temperature": 686}, "minus_measured": {"Debye temperature": 18}, "vCPU_hours": 5.3, "longest_run": "PBE0 relaxation in a fixed cell for the elastic constants (20 atoms, 12 k-points, 6 steps): 2.2 min on 16 vCPUs (Intel Xeon)"}, {"method": "r²SCAN0, from the polycrystal's moduli", "program": "dft", "structure_from": "r²SCAN0", "calculation": "small strains in a hybrid", "notes": ["The DFT code strained the relaxed crystal in r²SCAN0. Its stresses are corrected for a coarse k-mesh by runs of r²SCAN."], "values": {"Debye temperature": 719}, "minus_measured": {"Debye temperature": 51}, "vCPU_hours": 5.5, "longest_run": "r²SCAN0 relaxation in a fixed cell for the elastic constants (20 atoms, 12 k-points, 7 steps): 2.9 min on 16 vCPUs (Intel Xeon)"}, {"method": "r²SCANh, from the polycrystal's moduli", "program": "dft", "structure_from": "r²SCANh", "calculation": "small strains in a hybrid", "notes": ["The DFT code strained the relaxed crystal in r²SCANh. Its stresses are corrected for a coarse k-mesh by runs of r²SCAN."], "values": {"Debye temperature": 710}, "minus_measured": {"Debye temperature": 42}, "vCPU_hours": 5.7, "longest_run": "r²SCANh relaxation in a fixed cell for the elastic constants (20 atoms, 12 k-points, 5 steps): 3.9 min on 16 vCPUs (Intel Xeon)"}]}}